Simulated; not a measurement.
{"formula": "KTiO(AsO4)", "space_group": "Pna2_1", "property": "permittivity and refractive index", "units": {}, "notes": ["The starting structure is a measured one from the Crystallography Open Database, with 64 atoms in the primitive cell.", "A method without structure_from relaxed the crystal itself. Its time sums all of its runs on this crystal, with any search of magnetic orders. A method with structure_from starts from that ground state, whose runs its time leaves out, and so does one with relaxed_again_from, which then relaxes the crystal by its own method. Runs on elements and free atoms, which many crystals share, are mostly left out too. Machines differ, so like runs' times can differ severalfold. K-points are counted before symmetry."], "notes_on_several_methods": [{"methods": ["B3LYP, of the electrons alone, at long wavelengths", "HSE06+D3, of the electrons alone, at long wavelengths", "HSE06, of the electrons alone, at long wavelengths", "HSEsol, of the electrons alone, at long wavelengths", "PBE0, of the electrons alone, at long wavelengths", "r²SCAN0, of the electrons alone, at long wavelengths", "r²SCANh, of the electrons alone, at long wavelengths"], "note": "The force constants come from a coarser k-mesh than usual, and are corrected by the change that r²SCAN shows between the two."}], "measured": [{"quantity": "birefringence", "value": 0.0863, "conditions": "for light of 1,064 nm", "source": "quoted by Zhou et al., Light: Science & Applications, 2023"}], "calculated": {"the local density approximation": [{"method": "LDA, of the electrons alone, at long wavelengths", "program": "dft", "structure_from": "LDA", "calculation": "the dielectric response", "qualified_as": {"birefringence": "in size; not at the measured wavelength"}, "values": {"birefringence": 0.14}, "vCPU_hours": 1.5, "longest_run": "LDA DFPT Γ-point phonons, permittivity and Born charges with their ground state (64 atoms, 12 k-points, further k-points of its own for the field's response): 5.8 min on 16 vCPUs (AMD EPYC)"}], "GGAs": [{"method": "BLYP, of the electrons alone, at long wavelengths", "program": "dft", "structure_from": "BLYP", "calculation": "the dielectric response", "qualified_as": {"birefringence": "in size; not at the measured wavelength"}, "values": {"birefringence": 0.0966}, "vCPU_hours": 2.8, "longest_run": "BLYP DFPT Γ-point phonons, permittivity and Born charges with their ground state (64 atoms, 12 k-points, further k-points of its own for the field's response): 11 min on 16 vCPUs (AMD EPYC)"}, {"method": "PBE, of the electrons alone, at long wavelengths", "program": "dft", "structure_from": "PBE", "calculation": "the dielectric response", "qualified_as": {"birefringence": "in size; not at the measured wavelength"}, "values": {"birefringence": 0.11}, "vCPU_hours": 21, "longest_run": "PBE DFPT Γ-point phonons, permittivity and Born charges with their ground state (64 atoms, 12 k-points, 48-point k-mesh for the field's response in a reduced basis): 77 min on 16 vCPUs (AMD EPYC)"}, {"method": "PBEsol, of the electrons alone, at long wavelengths", "program": "dft", "structure_from": "PBEsol", "calculation": "the dielectric response", "qualified_as": {"birefringence": "in size; not at the measured wavelength"}, "values": {"birefringence": 0.131}, "vCPU_hours": 2.8, "longest_run": "PBEsol DFPT Γ-point phonons, permittivity and Born charges with their ground state (64 atoms, 12 k-points, further k-points of its own for the field's response): 11 min on 16 vCPUs (Intel Xeon)"}, {"method": "revPBE, of the electrons alone, at long wavelengths", "program": "dft", "structure_from": "revPBE", "calculation": "the dielectric response", "qualified_as": {"birefringence": "in size; not at the measured wavelength"}, "caution": "Some of these results are doubtful; see the notes after them.", "values": {"birefringence": 0.0881}, "vCPU_hours": 1.7, "longest_run": "revPBE DFPT Γ-point phonons, permittivity and Born charges with their ground state (64 atoms, 8 k-points, further k-points of its own for the field's response): 6.3 min on 16 vCPUs (AMD EPYC)", "notes_on_the_results": {"notes": ["The k-mesh may be coarse for the vibrations. It wasn't refined further, since a small error in their forces would change the static permittivity by under 4%."]}}, {"method": "RPBE, of the electrons alone, at long wavelengths", "program": "dft", "structure_from": "RPBE", "calculation": "the dielectric response", "qualified_as": {"birefringence": "in size; not at the measured wavelength"}, "caution": "Some of these results are doubtful; see the notes after them.", "values": {"birefringence": 0.0827}, "vCPU_hours": 3.7, "longest_run": "RPBE DFPT Γ-point phonons, permittivity and Born charges with their ground state (64 atoms, 8 k-points, further k-points of its own for the field's response): 14 min on 16 vCPUs (Intel Xeon)", "notes_on_the_results": {"notes": ["The k-mesh may be coarse for the vibrations. It wasn't refined further, since a small error in their forces would change the static permittivity by under 4%."]}}], "GGAs with dispersion forces": [{"method": "PBE+D3, of the electrons alone, at long wavelengths", "program": "dft", "structure_from": "PBE+D3", "calculation": "the dielectric response", "qualified_as": {"birefringence": "in size; not at the measured wavelength"}, "values": {"birefringence": 0.13}, "vCPU_hours": 23, "longest_run": "PBE+D3 DFPT Γ-point phonons, permittivity and Born charges with their ground state (64 atoms, 12 k-points, 48-point k-mesh for the field's response in a reduced basis): 85 min on 16 vCPUs (AMD EPYC)"}, {"method": "revPBE+D3, of the electrons alone, at long wavelengths", "program": "dft", "structure_from": "revPBE+D3", "calculation": "the dielectric response", "qualified_as": {"birefringence": "in size; not at the measured wavelength"}, "values": {"birefringence": 0.139}, "vCPU_hours": 3.9, "longest_run": "revPBE+D3 DFPT Γ-point phonons, permittivity and Born charges with their ground state (64 atoms, 12 k-points, further k-points of its own for the field's response): 15 min on 16 vCPUs (Intel Xeon)"}], "meta-GGAs": [{"method": "r²SCAN+D3, of the electrons alone, at long wavelengths", "program": "dft", "structure_from": "r²SCAN+D3", "calculation": "the dielectric response", "qualified_as": {"birefringence": "in size; not at the measured wavelength"}, "values": {"birefringence": 0.119}, "vCPU_hours": 3.4, "longest_run": "r²SCAN+D3 DFPT Γ-point phonons, permittivity and Born charges with their ground state (64 atoms, 12 k-points, further k-points of its own for the field's response): 13 min on 16 vCPUs (AMD EPYC)"}, {"method": "r²SCAN, of the electrons alone, at long wavelengths", "program": "dft", "structure_from": "r²SCAN", "calculation": "the dielectric response", "qualified_as": {"birefringence": "in size; not at the measured wavelength"}, "values": {"birefringence": 0.113}, "vCPU_hours": 2.2, "longest_run": "r²SCAN DFPT Γ-point phonons, permittivity and Born charges with their ground state (64 atoms, 12 k-points, further k-points of its own for the field's response): 8.3 min on 16 vCPUs (AMD EPYC)"}, {"method": "r²SCAN, of the electrons alone, at long wavelengths", "program": "dft", "structure_from": "r²SCAN+rVV10", "calculation": "the dielectric response", "qualified_as": {"birefringence": "in size; not at the measured wavelength"}, "values": {"birefringence": 0.12}, "vCPU_hours": 8.2, "longest_run": "r²SCAN+rVV10 finite-difference Γ-point phonons with their ground state (64 atoms, 12 k-points): 28 min on 16 vCPUs (Intel Xeon)"}, {"method": "r²SCAN, of the electrons alone, at long wavelengths", "program": "dft", "structure_from": "r²SCAN+D4", "calculation": "the dielectric response", "qualified_as": {"birefringence": "in size; not at the measured wavelength"}, "values": {"birefringence": 0.118}, "vCPU_hours": 8.3, "longest_run": "r²SCAN+D4 finite-difference Γ-point phonons with their ground state (64 atoms, 12 k-points): 29 min on 16 vCPUs (Intel Xeon)"}], "hybrid functionals": [{"method": "B3LYP, of the electrons alone, at long wavelengths", "program": "dft", "structure_from": "B3LYP", "calculation": "the dielectric response", "qualified_as": {"birefringence": "in size; not at the measured wavelength"}, "values": {"birefringence": 0.0764}, "vCPU_hours": 113, "longest_run": "B3LYP DFPT Γ-point phonons with their ground state (64 atoms, 4 k-points): 3.0 h on 32 vCPUs (AMD EPYC)"}, {"method": "HSE06+D3, of the electrons alone, at long wavelengths", "program": "dft", "structure_from": "HSE06+D3", "calculation": "the dielectric response", "qualified_as": {"birefringence": "in size; not at the measured wavelength"}, "values": {"birefringence": 0.099}, "vCPU_hours": 43, "longest_run": "HSE06+D3 DFPT Γ-point phonons with their ground state (64 atoms, 4 k-points): 61 min on 32 vCPUs (AMD EPYC)"}, {"method": "HSE06, of the electrons alone, at long wavelengths", "program": "dft", "structure_from": "HSE06", "calculation": "the dielectric response", "qualified_as": {"birefringence": "in size; not at the measured wavelength"}, "values": {"birefringence": 0.0844}, "vCPU_hours": 60, "longest_run": "HSE06 DFPT Γ-point phonons with their ground state (64 atoms, 4 k-points): 90 min on 32 vCPUs (AMD EPYC)"}, {"method": "HSEsol, of the electrons alone, at long wavelengths", "program": "dft", "structure_from": "HSEsol", "calculation": "the dielectric response", "qualified_as": {"birefringence": "in size; not at the measured wavelength"}, "values": {"birefringence": 0.0963}, "vCPU_hours": 105, "longest_run": "HSEsol DFPT Γ-point phonons with their ground state (64 atoms, 4 k-points): 2.8 h on 32 vCPUs (AMD EPYC)"}, {"method": "PBE0, of the electrons alone, at long wavelengths", "program": "dft", "structure_from": "PBE0", "calculation": "the dielectric response", "qualified_as": {"birefringence": "in size; not at the measured wavelength"}, "values": {"birefringence": 0.0831}, "vCPU_hours": 110, "longest_run": "PBE0 DFPT Γ-point phonons with their ground state (64 atoms, 4 k-points): 3.0 h on 32 vCPUs (AMD EPYC)"}, {"method": "r²SCAN0, of the electrons alone, at long wavelengths", "program": "dft", "structure_from": "r²SCAN0", "calculation": "the dielectric response", "qualified_as": {"birefringence": "in size; not at the measured wavelength"}, "values": {"birefringence": 0.0865}, "vCPU_hours": 255, "longest_run": "r²SCAN0 DFPT Γ-point phonons with their ground state (64 atoms, 4 k-points): 7.6 h on 32 vCPUs (Intel Xeon)"}, {"method": "r²SCANh, of the electrons alone, at long wavelengths", "program": "dft", "structure_from": "r²SCANh", "calculation": "the dielectric response", "qualified_as": {"birefringence": "in size; not at the measured wavelength"}, "values": {"birefringence": 0.0989}, "vCPU_hours": 198, "longest_run": "r²SCANh DFPT Γ-point phonons with their ground state (64 atoms, 4 k-points): 5.4 h on 32 vCPUs (Intel Xeon)"}]}}